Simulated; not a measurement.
{"formula": "LiZnN", "space_group": "F-43m", "property": "cell", "units": {"volume": "Å³ per atom", "a": "Å"}, "notes": ["The measured volume is a single paper's, mostly at room temperature, and other papers' can differ from it by 1 or 2%.", "A calculated cell leaves out zero-point and thermal expansion, unless its method names them.", "The starting structure is a measured one from the Crystallography Open Database, with 3 atoms in the primitive cell.", "A method without structure_from relaxed the crystal itself. Its time sums all of its runs on this crystal, with any search of magnetic orders. A method with structure_from starts from that ground state, whose runs its time leaves out, and so does one with relaxed_again_from, which then relaxes the crystal by its own method. Runs on elements and free atoms, which many crystals share, are mostly left out too. Machines differ, so like runs' times can differ severalfold. K-points are counted before symmetry."], "measured": [{"quantity": "volume", "value": 9.67, "conditions": "at an unlisted temperature", "source": "Juza and Hund, Naturwissenschaften 33, 121, 1946; COD 1528616", "remark": "Cells that old were often given in kX units, and so may be 0.2% too short."}, {"quantity": "a", "value": 4.877, "conditions": "at an unlisted temperature", "source": "Juza and Hund, Naturwissenschaften 33, 121, 1946; COD 1528616"}], "calculated": {"the local density approximation": [{"method": "LDA", "program": "our DFT code", "values": {"volume": 9.13, "a": 4.784}, "minus_measured": {"volume": -0.54, "a": -0.093}, "volume_above_measured_percent": -5.6, "vCPU_hours": 0.026, "longest_run": "Our DFT code, LDA single point (3 atoms, 7×7×7 k-mesh, spin-polarised): 4 s on 4 vCPUs (AMD EPYC)"}], "GGAs": [{"method": "AM05", "program": "VASP 6.6.1", "values": {"volume": 9.54, "a": 4.856}, "minus_measured": {"volume": -0.13, "a": -0.021}, "volume_above_measured_percent": -1.3}, {"method": "BLYP", "program": "our DFT code", "values": {"volume": 10.31, "a": 4.983}, "minus_measured": {"volume": 0.64, "a": 0.106}, "volume_above_measured_percent": 6.7, "vCPU_hours": 0.022, "longest_run": "Our DFT code, BLYP single point (3 atoms, 11×11×11 k-mesh): 4 s on 4 vCPUs (AMD EPYC)"}, {"method": "PBE", "program": "VASP 6.6.1", "values": {"volume": 9.93, "a": 4.921}, "minus_measured": {"volume": 0.26, "a": 0.044}, "volume_above_measured_percent": 2.7}, {"method": "PBE", "program": "our DFT code", "values": {"volume": 9.93, "a": 4.92}, "minus_measured": {"volume": 0.26, "a": 0.043}, "volume_above_measured_percent": 2.7, "vCPU_hours": 0.026, "longest_run": "Our DFT code, PBE single point (3 atoms, 7×7×7 k-mesh, spin-polarised): 4 s on 4 vCPUs (Intel Xeon)"}, {"method": "PBEsol", "program": "our DFT code", "values": {"volume": 9.51, "a": 4.851}, "minus_measured": {"volume": -0.16, "a": -0.026}, "volume_above_measured_percent": -1.6, "vCPU_hours": 0.029, "longest_run": "Our DFT code, PBEsol single point with band energies (3 atoms, 9×9×9 k-mesh, bands at 2 k-points): 7 s on 4 vCPUs (Intel Xeon)"}, {"method": "PBEsol", "program": "VASP 6.6.1", "values": {"volume": 9.53, "a": 4.854}, "minus_measured": {"volume": -0.14, "a": -0.023}, "volume_above_measured_percent": -1.4}, {"method": "revPBE", "program": "our DFT code", "values": {"volume": 10.2, "a": 4.965}, "minus_measured": {"volume": 0.53, "a": 0.088}, "volume_above_measured_percent": 5.5, "vCPU_hours": 0.027, "longest_run": "Our DFT code, revPBE single point with band energies (3 atoms, 9×9×9 k-mesh, bands at 132 k-points): 6 s on 4 vCPUs (Intel Xeon)"}, {"method": "RPBE", "program": "our DFT code", "values": {"volume": 10.29, "a": 4.979}, "minus_measured": {"volume": 0.62, "a": 0.102}, "volume_above_measured_percent": 6.4, "vCPU_hours": 0.027, "longest_run": "Our DFT code, RPBE single point with band energies (3 atoms, 9×9×9 k-mesh, bands at 132 k-points): 7 s on 4 vCPUs (Intel Xeon)"}], "GGAs with dispersion forces": [{"method": "BEEF-vdW", "program": "VASP 6.6.1", "values": {"volume": 10.11, "a": 4.951}, "minus_measured": {"volume": 0.44, "a": 0.074}, "volume_above_measured_percent": 4.6}, {"method": "optB86b-vdW", "program": "VASP 6.6.1", "values": {"volume": 9.73, "a": 4.887}, "minus_measured": {"volume": 0.06, "a": 0.01}, "volume_above_measured_percent": 0.6}, {"method": "optB88-vdW", "program": "VASP 6.6.1", "values": {"volume": 9.85, "a": 4.907}, "minus_measured": {"volume": 0.18, "a": 0.03}, "volume_above_measured_percent": 1.9}, {"method": "PBE+D3", "program": "our DFT code", "values": {"volume": 9.49, "a": 4.847}, "minus_measured": {"volume": -0.18, "a": -0.03}, "volume_above_measured_percent": -1.8, "vCPU_hours": 0.029, "longest_run": "Our DFT code, PBE+D3 single point with band energies (3 atoms, 9×9×9 k-mesh, bands at 145 k-points): 6 s on 4 vCPUs (Intel Xeon)"}, {"method": "rev-vdW-DF2", "program": "VASP 6.6.1", "values": {"volume": 9.76, "a": 4.892}, "minus_measured": {"volume": 0.09, "a": 0.015}, "volume_above_measured_percent": 0.9}, {"method": "revPBE+D3", "program": "our DFT code", "values": {"volume": 9.33, "a": 4.819}, "minus_measured": {"volume": -0.34, "a": -0.058}, "volume_above_measured_percent": -3.5, "vCPU_hours": 0.031, "longest_run": "Our DFT code, revPBE+D3 single point with band energies (3 atoms, 9×9×9 k-mesh, bands at 145 k-points): 10 s on 4 vCPUs (Intel Xeon)"}, {"method": "rVV10", "program": "VASP 6.6.1", "values": {"volume": 10.1, "a": 4.949}, "minus_measured": {"volume": 0.43, "a": 0.072}, "volume_above_measured_percent": 4.5}, {"method": "vdW-DF-cx", "program": "VASP 6.6.1", "values": {"volume": 9.67, "a": 4.878}, "minus_measured": {"volume": 0.0, "a": 0.001}, "volume_above_measured_percent": 0.1}, {"method": "vdW-DF2", "program": "VASP 6.6.1", "values": {"volume": 10.6, "a": 5.03}, "minus_measured": {"volume": 0.93, "a": 0.153}, "volume_above_measured_percent": 9.7}, {"method": "vdW-DF3-opt2", "program": "VASP 6.6.1", "values": {"volume": 9.69, "a": 4.881}, "minus_measured": {"volume": 0.02, "a": 0.004}, "volume_above_measured_percent": 0.3}], "meta-GGAs": [{"method": "LAK", "program": "VASP 6.6.1", "values": {"volume": 9.95, "a": 4.924}, "minus_measured": {"volume": 0.28, "a": 0.047}, "volume_above_measured_percent": 2.9}, {"method": "MS2", "program": "VASP 6.6.1", "values": {"volume": 9.52, "a": 4.852}, "minus_measured": {"volume": -0.15, "a": -0.025}, "volume_above_measured_percent": -1.6}, {"method": "r²SCAN", "program": "our DFT code", "values": {"volume": 9.59, "a": 4.863}, "minus_measured": {"volume": -0.08, "a": -0.014}, "volume_above_measured_percent": -0.8, "vCPU_hours": 0.022, "longest_run": "Our DFT code, r²SCAN single point with band energies (3 atoms, 7×7×7 k-mesh, bands at 2 k-points): 5 s on 4 vCPUs (Intel Xeon)"}, {"method": "r²SCAN", "program": "VASP 6.6.1", "values": {"volume": 9.63, "a": 4.87}, "minus_measured": {"volume": -0.04, "a": -0.007}, "volume_above_measured_percent": -0.4}, {"method": "r²SCAN", "program": "ABINIT 10.8.3", "values": {"volume": 9.63, "a": 4.87}, "minus_measured": {"volume": -0.04, "a": -0.007}, "volume_above_measured_percent": -0.4}, {"method": "r²SCAN+D3", "program": "our DFT code", "values": {"volume": 9.4, "a": 4.831}, "minus_measured": {"volume": -0.27, "a": -0.046}, "volume_above_measured_percent": -2.8, "vCPU_hours": 0.02, "longest_run": "Our DFT code, r²SCAN+D3 single point (3 atoms, 7×7×7 k-mesh, spin-polarised): 4 s on 4 vCPUs (Intel Xeon)"}, {"method": "r²SCAN+D4", "program": "our DFT code", "values": {"volume": 9.48, "a": 4.846}, "minus_measured": {"volume": -0.19, "a": -0.031}, "volume_above_measured_percent": -1.9, "vCPU_hours": 0.023, "longest_run": "Our DFT code, r²SCAN+D4 single point with band energies (3 atoms, 7×7×7 k-mesh, bands at 2 k-points): 5 s on 4 vCPUs (Intel Xeon)"}, {"method": "r²SCAN+rVV10", "program": "our DFT code", "values": {"volume": 9.51, "a": 4.85}, "minus_measured": {"volume": -0.16, "a": -0.027}, "volume_above_measured_percent": -1.6, "vCPU_hours": 0.021, "longest_run": "Our DFT code, r²SCAN+rVV10 single point with band energies (3 atoms, 7×7×7 k-mesh, bands at 2 k-points): 6 s on 4 vCPUs (Intel Xeon)"}, {"method": "SCAN", "program": "VASP 6.6.1", "values": {"volume": 9.54, "a": 4.856}, "minus_measured": {"volume": -0.13, "a": -0.021}, "volume_above_measured_percent": -1.3}], "hybrid functionals": [{"method": "B3LYP", "program": "our DFT code", "values": {"volume": 9.91, "a": 4.918}, "minus_measured": {"volume": 0.24, "a": 0.041}, "volume_above_measured_percent": 2.5, "vCPU_hours": 0.072, "longest_run": "Our DFT code, r²SCAN single point (3 atoms, 12×12×12 k-mesh): 8 s on 4 vCPUs (Intel Xeon)"}, {"method": "HSE06", "program": "our DFT code", "values": {"volume": 9.61, "a": 4.867}, "minus_measured": {"volume": -0.06, "a": -0.01}, "volume_above_measured_percent": -0.6, "vCPU_hours": 0.12, "longest_run": "Our DFT code, HSE06 single point (3 atoms, 8×8×8 k-mesh): 11 s on 16 vCPUs (Intel Xeon)"}, {"method": "HSE06", "program": "VASP 6.6.1", "values": {"volume": 9.62, "a": 4.869}, "minus_measured": {"volume": -0.05, "a": -0.008}, "volume_above_measured_percent": -0.5}, {"method": "HSE06+D3", "program": "our DFT code", "values": {"volume": 9.16, "a": 4.791}, "minus_measured": {"volume": -0.51, "a": -0.086}, "volume_above_measured_percent": -5.2, "vCPU_hours": 0.092, "longest_run": "Our DFT code, r²SCAN+rVV10 single point (3 atoms, 12×12×12 k-mesh): 10 s on 4 vCPUs (Intel Xeon)"}, {"method": "HSEsol", "program": "our DFT code", "values": {"volume": 9.34, "a": 4.822}, "minus_measured": {"volume": -0.33, "a": -0.055}, "volume_above_measured_percent": -3.4, "vCPU_hours": 0.11, "longest_run": "Our DFT code, HSEsol relaxation (3 atoms, 6×6×6 k-mesh, 4 steps): 16 s on 16 vCPUs (AMD EPYC)"}, {"method": "PBE0", "program": "our DFT code", "values": {"volume": 9.6, "a": 4.866}, "minus_measured": {"volume": -0.07, "a": -0.011}, "volume_above_measured_percent": -0.7, "vCPU_hours": 0.1, "longest_run": "Our DFT code, r²SCAN single point (3 atoms, 12×12×12 k-mesh): 10 s on 4 vCPUs (Intel Xeon)"}, {"method": "r²SCAN0", "program": "our DFT code", "values": {"volume": 9.44, "a": 4.838}, "minus_measured": {"volume": -0.23, "a": -0.039}, "volume_above_measured_percent": -2.4, "vCPU_hours": 0.084, "longest_run": "Our DFT code, r²SCAN0 relaxation (3 atoms, 6×6×6 k-mesh, 7 steps): 8 s on 16 vCPUs (AMD EPYC)"}, {"method": "r²SCANh", "program": "our DFT code", "values": {"volume": 9.52, "a": 4.853}, "minus_measured": {"volume": -0.15, "a": -0.024}, "volume_above_measured_percent": -1.5, "vCPU_hours": 0.073, "longest_run": "Our DFT code, r²SCANh relaxation (3 atoms, 6×6×6 k-mesh, 4 steps): 5 s on 16 vCPUs (AMD EPYC)"}]}, "without_a_value": [{"methods": ["revTPSS in VASP"], "why": "Our set-up doesn't run it."}, {"methods": ["r²SCAN-L in VASP"], "why": "Our set-up doesn't run it."}, {"methods": ["OFR2 in VASP"], "why": "Our set-up doesn't run it."}]}